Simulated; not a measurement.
{"formula": "Mg2Sn", "space_group": "Fm-3m", "property": "sound and Debye temperature", "units": {"Debye temperature": "K"}, "notes": ["The starting structure is a measured one from the Crystallography Open Database, with 3 atoms in the primitive cell.", "A method without structure_from relaxed the crystal itself. Its time sums all of its runs on this crystal, with any search of magnetic orders. A method with structure_from starts from that ground state, whose runs its time leaves out, and so does one with relaxed_again_from, which then relaxes the crystal by its own method. Runs on elements and free atoms, which many crystals share, are mostly left out too. Machines differ, so like runs' times can differ severalfold. K-points are counted before symmetry."], "measured": [{"quantity": "Debye temperature", "value": 340, "source": "quoted by Chernatynskiy and Phillpot, Physical Review B, 2015"}], "calculated": {"hybrid functionals": [{"method": "B3LYP, from the polycrystal's moduli", "program": "dft", "structure_from": "B3LYP", "calculation": "small strains in a hybrid", "caution": "Some of these results are doubtful; see the notes after them.", "values": {"Debye temperature": 341}, "minus_measured": {"Debye temperature": 1}, "vCPU_hours": 0.24, "longest_run": "B3LYP relaxation in a fixed cell for the elastic constants (3 atoms, 5×5×5 k-mesh, 3 steps): 27 s on 16 vCPUs (Intel Xeon)", "notes_on_the_results": {"notes": ["The DFT code strained the relaxed crystal in B3LYP. Its stresses aren't corrected for its coarse k-mesh, since r²SCAN's gap is so narrow that a strain may close it."]}}, {"method": "HSE06+D3, from the polycrystal's moduli", "program": "dft", "structure_from": "HSE06+D3", "calculation": "small strains in HSE06", "notes": ["The DFT code strained the relaxed crystal in HSE06+D3. Its stresses are corrected for a coarse k-mesh by runs of r²SCAN+rVV10."], "values": {"Debye temperature": 363}, "minus_measured": {"Debye temperature": 23}, "vCPU_hours": 0.27, "longest_run": "r²SCAN+rVV10 relaxation in a fixed cell for the elastic constants (3 atoms, 16×16×16 k-mesh, 3 steps): 18 s on 16 vCPUs (AMD EPYC)"}, {"method": "HSE06, from the polycrystal's moduli", "program": "dft", "structure_from": "HSE06", "calculation": "small strains in HSE06", "notes": ["The DFT code strained the relaxed crystal in HSE06. Its stresses aren't corrected for its coarse k-mesh, since r²SCAN may not hold this insulator's state."], "values": {"Debye temperature": 345}, "minus_measured": {"Debye temperature": 5}, "vCPU_hours": 0.28, "longest_run": "HSE06 relaxation in a fixed cell for the elastic constants (3 atoms, 5×5×5 k-mesh, 4 steps): 33 s on 16 vCPUs (Intel Xeon)"}, {"method": "HSEsol, from the polycrystal's moduli", "program": "dft", "structure_from": "HSEsol", "calculation": "small strains in a hybrid", "caution": "Some of these results are doubtful; see the notes after them.", "values": {"Debye temperature": 349}, "minus_measured": {"Debye temperature": 9}, "vCPU_hours": 0.74, "longest_run": "HSEsol relaxation in a fixed cell for the elastic constants (3 atoms, 5×5×5 k-mesh, 4 steps): 1.7 min on 16 vCPUs (AMD EPYC)", "notes_on_the_results": {"notes": ["The DFT code strained the relaxed crystal in HSEsol. Its stresses aren't corrected for its coarse k-mesh, since r²SCAN's gap is so narrow that a strain may close it."]}}, {"method": "PBE0, from the polycrystal's moduli", "program": "dft", "structure_from": "PBE0", "calculation": "small strains in a hybrid", "caution": "Some of these results are doubtful; see the notes after them.", "values": {"Debye temperature": 347}, "minus_measured": {"Debye temperature": 7}, "vCPU_hours": 0.28, "longest_run": "PBE0 relaxation in a fixed cell for the elastic constants (3 atoms, 5×5×5 k-mesh, 4 steps): 33 s on 16 vCPUs (Intel Xeon)", "notes_on_the_results": {"notes": ["The DFT code strained the relaxed crystal in PBE0. Its stresses aren't corrected for its coarse k-mesh, since r²SCAN's gap is so narrow that a strain may close it."]}}, {"method": "r²SCAN0, from the polycrystal's moduli", "program": "dft", "structure_from": "r²SCAN0", "calculation": "small strains in a hybrid", "caution": "Some of these results are doubtful; see the notes after them.", "values": {"Debye temperature": 362}, "minus_measured": {"Debye temperature": 22}, "vCPU_hours": 0.65, "longest_run": "r²SCAN0 relaxation in a fixed cell for the elastic constants (3 atoms, 5×5×5 k-mesh, 4 steps): 2.0 min on 16 vCPUs (AMD EPYC)", "notes_on_the_results": {"notes": ["The DFT code strained the relaxed crystal in r²SCAN0. Its stresses aren't corrected for its coarse k-mesh, since r²SCAN's gap is so narrow that a strain may close it."]}}, {"method": "r²SCANh, from the polycrystal's moduli", "program": "dft", "structure_from": "r²SCANh", "calculation": "small strains in a hybrid", "caution": "Some of these results are doubtful; see the notes after them.", "values": {"Debye temperature": 356}, "minus_measured": {"Debye temperature": 16}, "vCPU_hours": 0.26, "longest_run": "r²SCANh relaxation in a fixed cell for the elastic constants (3 atoms, 5×5×5 k-mesh, 4 steps): 30 s on 16 vCPUs (AMD EPYC)", "notes_on_the_results": {"notes": ["The DFT code strained the relaxed crystal in r²SCANh. Its stresses aren't corrected for its coarse k-mesh, since r²SCAN's gap is so narrow that a strain may close it."]}}]}}